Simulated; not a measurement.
{"formula": "SiC", "space_group": "F-43m", "property": "thermal conductivity of the lattice", "units": {"thermal conductivity of the lattice": "W/(m K)"}, "notes": ["Defects scatter too, so a real sample's value tends to lie below a perfect crystal's.", "The starting structure is a measured one from the Crystallography Open Database, with 2 atoms in the primitive cell.", "A method without structure_from relaxed the crystal itself. Its time sums all of its runs on this crystal, with any search of magnetic orders. A method with structure_from starts from that ground state, whose runs its time leaves out, and so does one with relaxed_again_from, which then relaxes the crystal by its own method. Runs on elements and free atoms, which many crystals share, are mostly left out too. Machines differ, so like runs' times can differ severalfold. K-points are counted before symmetry."], "measured": [{"quantity": "thermal conductivity of the lattice", "value": 500, "conditions": "a lower bound, at room temperature, by time-domain thermoreflectance, on a single crystal", "source": "Cheng et al., Nature Communications, 2022"}], "calculated": {"other methods": [{"method": "Slack's formula on r²SCAN's elastic constants, at 300 K", "program": "dft", "structure_from": "r²SCAN", "calculation": "Christoffel's equation for sound", "notes": ["This is Slack's formula, with a Grüneisen parameter that is only guessed from Poisson's ratio. No scattering of phonons was calculated, and it is often over twofold off."], "values": {"thermal conductivity of the lattice": 397}, "minus_measured": {"thermal conductivity of the lattice": -103}, "vCPU_hours": 0.012, "longest_run": "r²SCAN relaxation in a fixed cell for the elastic constants (2 atoms, 10×10×10 k-mesh, 3 steps): 6 s on 4 vCPUs (Intel Xeon)"}]}}